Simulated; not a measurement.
{"formula": "In", "space_group": "I4/mmm", "property": "Sommerfeld coefficient", "units": {"Sommerfeld coefficient": "mJ/(mol K²)"}, "notes": ["A measured coefficient includes the enhancement of the electrons' mass by phonons and by spin fluctuations.", "The measured volume is a single paper's, mostly at room temperature, and other papers' can differ from it by 1 or 2%.", "A value from a ground state's bands leaves out spin–orbit coupling.", "The starting structure is a measured one from the Crystallography Open Database, with 1 atom in the primitive cell.", "A method without structure_from relaxed the crystal itself. Its time sums all of its runs on this crystal, with any search of magnetic orders. A method with structure_from starts from that ground state, whose runs its time leaves out, and so does one with relaxed_again_from, which then relaxes the crystal by its own method. Runs on elements and free atoms, which many crystals share, are mostly left out too. Machines differ, so like runs' times can differ severalfold. K-points are counted before symmetry."], "measured": [{"quantity": "Sommerfeld coefficient", "value": 1.69, "conditions": "from the heat capacity", "source": "quoted by Wikipedia"}], "calculated": {"the local density approximation": [{"method": "LDA's bands alone, averaged over about 0.1 eV", "program": "our DFT code", "values": {"Sommerfeld coefficient": 0.948}, "minus_measured": {"Sommerfeld coefficient": -0.742}, "volume_above_measured_percent": -6.0, "vCPU_hours": 0.094, "longest_run": "Our DFT code, LDA relaxation (1 atom, 8,100 k-points, 6 steps): 50 s on 4 vCPUs (Intel Xeon)"}], "GGAs": [{"method": "AM05's bands alone, averaged over about 0.1 eV", "program": "VASP 6.6.1", "values": {"Sommerfeld coefficient": 0.986}, "minus_measured": {"Sommerfeld coefficient": -0.704}, "volume_above_measured_percent": -2.1}, {"method": "BLYP's bands alone, averaged over about 0.1 eV", "program": "our DFT code", "values": {"Sommerfeld coefficient": 1.28}, "minus_measured": {"Sommerfeld coefficient": -0.41}, "volume_above_measured_percent": 18.6, "vCPU_hours": 0.11, "longest_run": "Our DFT code, BLYP relaxation (1 atom, 15×15×15 k-mesh, 9 steps): 36 s on 4 vCPUs (Intel Xeon)"}, {"method": "PBE's bands alone, averaged over about 0.1 eV", "program": "our DFT code", "values": {"Sommerfeld coefficient": 1.05}, "minus_measured": {"Sommerfeld coefficient": -0.64}, "volume_above_measured_percent": 5.2, "vCPU_hours": 0.042, "longest_run": "Our DFT code, PBE relaxation (1 atom, 20×20×20 k-mesh, 7 steps): 16 s on 4 vCPUs (AMD EPYC)"}, {"method": "PBEsol's bands alone, averaged over about 0.1 eV", "program": "our DFT code", "values": {"Sommerfeld coefficient": 0.996}, "minus_measured": {"Sommerfeld coefficient": -0.694}, "volume_above_measured_percent": -2.2, "vCPU_hours": 0.15, "longest_run": "Our DFT code, PBEsol relaxation (1 atom, 8,192 k-points, 15 steps): 95 s on 4 vCPUs (Intel Xeon)"}, {"method": "revPBE's bands alone, averaged over about 0.1 eV", "program": "our DFT code", "values": {"Sommerfeld coefficient": 1.09}, "minus_measured": {"Sommerfeld coefficient": -0.6}, "volume_above_measured_percent": 8.7, "vCPU_hours": 0.073, "longest_run": "Our DFT code, revPBE relaxation (1 atom, 20×20×20 k-mesh, 6 steps): 23 s on 4 vCPUs (Intel Xeon)"}, {"method": "RPBE's bands alone, averaged over about 0.1 eV", "program": "our DFT code", "values": {"Sommerfeld coefficient": 1.1}, "minus_measured": {"Sommerfeld coefficient": -0.59}, "volume_above_measured_percent": 10.1, "vCPU_hours": 0.1, "longest_run": "Our DFT code, RPBE relaxation (1 atom, 20×20×20 k-mesh, 9 steps): 66 s on 4 vCPUs (Intel Xeon)"}], "GGAs with dispersion forces": [{"method": "BEEF-vdW's bands alone, averaged over about 0.1 eV", "program": "VASP 6.6.1", "values": {"Sommerfeld coefficient": 1.12}, "minus_measured": {"Sommerfeld coefficient": -0.57}, "volume_above_measured_percent": 9.9}, {"method": "optB86b-vdW's bands alone, averaged over about 0.1 eV", "program": "VASP 6.6.1", "values": {"Sommerfeld coefficient": 1.05}, "minus_measured": {"Sommerfeld coefficient": -0.64}, "volume_above_measured_percent": 1.5}, {"method": "optB88-vdW's bands alone, averaged over about 0.1 eV", "program": "VASP 6.6.1", "values": {"Sommerfeld coefficient": 1.06}, "minus_measured": {"Sommerfeld coefficient": -0.63}, "volume_above_measured_percent": 5.5}, {"method": "PBE+D3's bands alone, averaged over about 0.1 eV", "program": "our DFT code", "values": {"Sommerfeld coefficient": 1.1}, "minus_measured": {"Sommerfeld coefficient": -0.59}, "volume_above_measured_percent": -0.4, "vCPU_hours": 0.044, "longest_run": "Our DFT code, PBE+D3 relaxation (1 atom, 20×20×20 k-mesh, 9 steps): 19 s on 4 vCPUs (AMD EPYC)"}, {"method": "rev-vdW-DF2's bands alone, averaged over about 0.1 eV", "program": "VASP 6.6.1", "values": {"Sommerfeld coefficient": 1.04}, "minus_measured": {"Sommerfeld coefficient": -0.65}, "volume_above_measured_percent": 2.5}, {"method": "revPBE+D3's bands alone, averaged over about 0.1 eV", "program": "our DFT code", "values": {"Sommerfeld coefficient": 1.09}, "minus_measured": {"Sommerfeld coefficient": -0.6}, "volume_above_measured_percent": -1.7, "vCPU_hours": 0.15, "longest_run": "Our DFT code, revPBE+D3 relaxation (1 atom, 20×20×20 k-mesh, 9 steps): 52 s on 4 vCPUs (Intel Xeon)"}, {"method": "rVV10's bands alone, averaged over about 0.1 eV", "program": "VASP 6.6.1", "values": {"Sommerfeld coefficient": 1.1}, "minus_measured": {"Sommerfeld coefficient": -0.59}, "volume_above_measured_percent": 8.2}, {"method": "vdW-DF-cx's bands alone, averaged over about 0.1 eV", "program": "VASP 6.6.1", "values": {"Sommerfeld coefficient": 0.996}, "minus_measured": {"Sommerfeld coefficient": -0.694}, "volume_above_measured_percent": -1.2}, {"method": "vdW-DF2's bands alone, averaged over about 0.1 eV", "program": "VASP 6.6.1", "values": {"Sommerfeld coefficient": 1.46}, "minus_measured": {"Sommerfeld coefficient": -0.23}, "volume_above_measured_percent": 25.9}, {"method": "vdW-DF3-opt2's bands alone, averaged over about 0.1 eV", "program": "VASP 6.6.1", "values": {"Sommerfeld coefficient": 1.06}, "minus_measured": {"Sommerfeld coefficient": -0.63}, "volume_above_measured_percent": 1.8}], "meta-GGAs": [{"method": "LAK's bands alone, averaged over about 0.1 eV", "program": "VASP 6.6.1", "values": {"Sommerfeld coefficient": 1.01}, "minus_measured": {"Sommerfeld coefficient": -0.68}, "volume_above_measured_percent": 11.3}, {"method": "MS2's bands alone, averaged over about 0.1 eV", "program": "VASP 6.6.1", "values": {"Sommerfeld coefficient": 0.97}, "minus_measured": {"Sommerfeld coefficient": -0.72}, "volume_above_measured_percent": -2.4}, {"method": "revTPSS's bands alone, averaged over about 0.1 eV", "program": "VASP 6.6.1", "values": {"Sommerfeld coefficient": 0.971}, "minus_measured": {"Sommerfeld coefficient": -0.719}, "volume_above_measured_percent": -4.0}, {"method": "r²SCAN's bands alone, averaged over about 0.1 eV", "program": "our DFT code", "values": {"Sommerfeld coefficient": 0.965}, "minus_measured": {"Sommerfeld coefficient": -0.725}, "volume_above_measured_percent": 0.6, "vCPU_hours": 0.11, "longest_run": "Our DFT code, r²SCAN relaxation (1 atom, 3,456 k-points, 30 steps): 54 s on 4 vCPUs (AMD EPYC)"}, {"method": "r²SCAN's bands alone, averaged over about 0.1 eV", "program": "VASP 6.6.1", "values": {"Sommerfeld coefficient": 0.949}, "minus_measured": {"Sommerfeld coefficient": -0.741}, "volume_above_measured_percent": 0.8}, {"method": "r²SCAN+D3's bands alone, averaged over about 0.1 eV", "program": "our DFT code", "values": {"Sommerfeld coefficient": 1.02}, "minus_measured": {"Sommerfeld coefficient": -0.67}, "volume_above_measured_percent": -1.9, "vCPU_hours": 0.3, "longest_run": "Our DFT code, r²SCAN+D3 relaxation (1 atom, 20×20×20 k-mesh, 13 steps): 2.4 min on 4 vCPUs (Intel Xeon)"}, {"method": "r²SCAN+D4's bands alone, averaged over about 0.1 eV", "program": "our DFT code", "values": {"Sommerfeld coefficient": 1.02}, "minus_measured": {"Sommerfeld coefficient": -0.67}, "volume_above_measured_percent": -1.1, "vCPU_hours": 0.24, "longest_run": "Our DFT code, r²SCAN+D4 relaxation (1 atom, 20×20×20 k-mesh, 14 steps): 2.5 min on 4 vCPUs (Intel Xeon)"}, {"method": "r²SCAN+rVV10's bands alone, averaged over about 0.1 eV", "program": "our DFT code", "values": {"Sommerfeld coefficient": 1.02}, "minus_measured": {"Sommerfeld coefficient": -0.67}, "volume_above_measured_percent": -1.9, "vCPU_hours": 0.28, "longest_run": "Our DFT code, r²SCAN+rVV10 relaxation (1 atom, 3,456 k-points, 14 steps): 95 s on 4 vCPUs (Intel Xeon)"}, {"method": "SCAN's bands alone, averaged over about 0.1 eV", "program": "VASP 6.6.1", "values": {"Sommerfeld coefficient": 0.936}, "minus_measured": {"Sommerfeld coefficient": -0.754}, "volume_above_measured_percent": -0.3}]}, "without_a_value": [{"methods": ["OFR2 in VASP"], "why": "Our set-up doesn't run it."}], "notes_on_the_results": {"notes_on_several_methods": [{"methods": ["BEEF-vdW's bands alone, averaged over about 0.1 eV", "PBE+D3's bands alone, averaged over about 0.1 eV", "revPBE+D3's bands alone, averaged over about 0.1 eV", "rVV10's bands alone, averaged over about 0.1 eV", "r²SCAN+D3's bands alone, averaged over about 0.1 eV", "r²SCAN+D4's bands alone, averaged over about 0.1 eV", "r²SCAN+rVV10's bands alone, averaged over about 0.1 eV"], "note": "Its relaxed structure has space group Fm-3m."}]}}